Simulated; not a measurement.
{"formula": "YGa", "space_group": "Cmcm", "property": "formation and cohesive energy", "units": {"formation energy": "eV per atom", "cohesive energy": "eV per atom"}, "notes": ["A measured enthalpy of formation is usually for about 298 K, and from the elements in their standard states. It includes zero-point motion and the heat that the compound and its elements take up from 0 K, which a calculated formation energy leaves out.", "The measured volume is a single paper's, mostly at room temperature, and other papers' can differ from it by 1 or 2%.", "The starting structure is a measured one from the Crystallography Open Database, with 4 atoms in the primitive cell.", "Each ground state has the lowest of a few collinear magnetic orders, which needn't be the real crystal's.", "A method without structure_from relaxed the crystal itself. Its time sums all of its runs on this crystal, with any search of magnetic orders. A method with structure_from starts from that ground state, whose runs its time leaves out, and so does one with relaxed_again_from, which then relaxes the crystal by its own method. Runs on elements and free atoms, which many crystals share, are mostly left out too. Machines differ, so like runs' times can differ severalfold. K-points are counted before symmetry."], "measured": [{"quantity": "enthalpy of formation", "value": -0.74, "conditions": "give or take 0.018, by direct synthesis calorimetry, taken here to be of the form with space group Cmcm", "source": "Meschel and Kleppa, Journal of Alloys and Compounds, 2000"}, {"quantity": "cohesive energy", "value": 4.33, "conditions": "as an enthalpy, which we made from the first enthalpy of formation above and the elements' measured enthalpies of atomisation at 298 K", "source": "for the elements, Li, A Compendium of Geochemistry, 2000, Table I-2, mostly from the NBS tables of 1982; McBride et al., NASA Glenn Coefficients for Calculating Thermodynamic Properties of Individual Species, 2002", "remark": "Vibrations, and the free atoms' spin–orbit coupling, usually put such a value below the cohesive energy that is calculated without them, most of all with light or with heavy elements."}], "calculated": {"learned potentials": [{"method": "MACE-MPA-0 (a learned potential that was trained on PBE), at its own relaxed structure and not DFT's", "program": "UPET 0.3.1; MACE 0.3.16; ASE 3.30", "values": {"formation energy": -0.684}, "minus_measured": {"formation energy": 0.056}, "vCPU_hours": 0.37, "longest_run": "The learned potentials MACE-MPA-0, PET-MAD, PET-OMat and PET-OMATPES, relaxation in each (10 atoms): 29 s on 4 vCPUs (Intel Xeon)", "time_is_shared_with": ["PET-OMATPES", "PET-OMat"]}, {"method": "PET-OMat (a learned potential that was trained on PBE), at its own relaxed structure and not DFT's", "program": "UPET 0.3.1; MACE 0.3.16; ASE 3.30", "values": {"formation energy": -0.668}, "minus_measured": {"formation energy": 0.072}, "vCPU_hours": 0.37, "longest_run": "The learned potentials MACE-MPA-0, PET-MAD, PET-OMat and PET-OMATPES, relaxation in each (10 atoms): 29 s on 4 vCPUs (Intel Xeon)", "time_is_shared_with": ["PET-OMATPES", "MACE-MPA-0"]}, {"method": "PET-OMATPES (a learned potential that was trained on r²SCAN), at its own relaxed structure and not DFT's", "program": "UPET 0.3.1; MACE 0.3.16; ASE 3.30", "values": {"formation energy": -0.779}, "minus_measured": {"formation energy": -0.039}, "vCPU_hours": 0.37, "longest_run": "The learned potentials MACE-MPA-0, PET-MAD, PET-OMat and PET-OMATPES, relaxation in each (10 atoms): 29 s on 4 vCPUs (Intel Xeon)", "time_is_shared_with": ["PET-OMat", "MACE-MPA-0"]}], "the local density approximation": [{"method": "LDA", "program": "our DFT code", "notes": ["Its PAW files were made for PBE, and in tests two programs' LDA formation energies typically differed by 0.01 eV per atom, and by 0.02 in oxides."], "values": {"formation energy": -0.712}, "minus_measured": {"formation energy": 0.028}, "volume_above_measured_percent": -5.8, "magnetic_order": "none", "vCPU_hours": 0.3, "longest_run": "Our DFT code, LDA relaxation (4 atoms, 2,304 k-points, 5 steps): 17 s on 16 vCPUs (AMD EPYC)"}], "GGAs": [{"method": "BLYP", "program": "our DFT code", "values": {"formation energy": -0.639}, "minus_measured": {"formation energy": 0.101}, "volume_above_measured_percent": 5.3, "magnetic_order": "none", "vCPU_hours": 0.28, "longest_run": "Our DFT code, BLYP single point (8 atoms, 168 k-points, spin-polarised, light settings): 17 s on 4 vCPUs (Intel Xeon)"}, {"method": "PBE", "program": "VASP 6.6.1", "values": {"formation energy": -0.674}, "minus_measured": {"formation energy": 0.066}, "volume_above_measured_percent": 1.4, "magnetic_order": "none"}, {"method": "PBE", "program": "our DFT code", "values": {"formation energy": -0.673}, "minus_measured": {"formation energy": 0.067}, "volume_above_measured_percent": 1.4, "magnetic_order": "none", "vCPU_hours": 0.26, "longest_run": "Our DFT code, PBE single point (8 atoms, 168 k-points, spin-polarised, light settings): 14 s on 4 vCPUs (Intel Xeon)"}, {"method": "PBEsol", "program": "our DFT code", "values": {"formation energy": -0.7}, "minus_measured": {"formation energy": 0.04}, "volume_above_measured_percent": -2.6, "magnetic_order": "none", "vCPU_hours": 0.26, "longest_run": "Our DFT code, PBEsol single point (8 atoms, 256 k-points, spin-polarised, light settings): 21 s on 4 vCPUs (AMD EPYC)"}, {"method": "PBEsol", "program": "VASP 6.6.1", "values": {"formation energy": -0.701}, "minus_measured": {"formation energy": 0.039}, "volume_above_measured_percent": -2.6, "magnetic_order": "none"}, {"method": "revPBE", "program": "our DFT code", "values": {"formation energy": -0.662}, "minus_measured": {"formation energy": 0.078}, "volume_above_measured_percent": 3.6, "magnetic_order": "none", "vCPU_hours": 0.3, "longest_run": "Our DFT code, revPBE single point (8 atoms, 168 k-points, spin-polarised, light settings): 19 s on 4 vCPUs (Intel Xeon)"}, {"method": "RPBE", "program": "our DFT code", "values": {"formation energy": -0.657}, "minus_measured": {"formation energy": 0.083}, "volume_above_measured_percent": 4.4, "magnetic_order": "none", "vCPU_hours": 0.26, "longest_run": "Our DFT code, RPBE relaxation (4 atoms, 400 k-points, spin-polarised, 5 steps): 26 s on 4 vCPUs (Intel Xeon)"}], "GGAs with dispersion forces": [{"method": "BEEF-vdW", "program": "VASP 6.6.1", "values": {"formation energy": -0.649}, "minus_measured": {"formation energy": 0.091}, "volume_above_measured_percent": 2.0, "magnetic_order": "none"}, {"method": "optB86b-vdW", "program": "VASP 6.6.1", "values": {"formation energy": -0.701}, "minus_measured": {"formation energy": 0.039}, "volume_above_measured_percent": -1.1, "magnetic_order": "none"}, {"method": "PBE+D3", "program": "our DFT code", "values": {"formation energy": -0.702}, "minus_measured": {"formation energy": 0.038}, "volume_above_measured_percent": -2.1, "magnetic_order": "none", "vCPU_hours": 0.29, "longest_run": "Our DFT code, PBE+D3 relaxation (4 atoms, 400 k-points, spin-polarised, 6 steps): 22 s on 4 vCPUs (Intel Xeon)"}, {"method": "rev-vdW-DF2", "program": "VASP 6.6.1", "values": {"formation energy": -0.694}, "minus_measured": {"formation energy": 0.046}, "volume_above_measured_percent": -0.8, "magnetic_order": "none"}, {"method": "revPBE+D3", "program": "our DFT code", "values": {"formation energy": -0.712}, "minus_measured": {"formation energy": 0.028}, "volume_above_measured_percent": -2.8, "magnetic_order": "none", "vCPU_hours": 0.37, "longest_run": "Our DFT code, revPBE+D3 relaxation (4 atoms, 400 k-points, spin-polarised, 6 steps): 30 s on 4 vCPUs (Intel Xeon)"}, {"method": "rVV10", "program": "VASP 6.6.1", "values": {"formation energy": -0.622}, "minus_measured": {"formation energy": 0.118}, "volume_above_measured_percent": 2.2, "magnetic_order": "none"}, {"method": "vdW-DF-cx", "program": "VASP 6.6.1", "values": {"formation energy": -0.712}, "minus_measured": {"formation energy": 0.028}, "volume_above_measured_percent": -2.1, "magnetic_order": "none"}, {"method": "vdW-DF2", "program": "VASP 6.6.1", "values": {"formation energy": -0.565}, "minus_measured": {"formation energy": 0.175}, "volume_above_measured_percent": 7.2, "magnetic_order": "none"}, {"method": "vdW-DF3-opt2", "program": "VASP 6.6.1", "values": {"formation energy": -0.696}, "minus_measured": {"formation energy": 0.044}, "volume_above_measured_percent": -1.2, "magnetic_order": "none"}, {"method": "BEEF-vdW, with its ensemble's spread", "program": "VASP 6.6.1", "relaxed_again_from": "r²SCAN", "uncertainty_of_the_calculation": {"formation energy": 0.1}, "values": {"formation energy": -0.649}, "minus_measured": {"formation energy": 0.091}}], "meta-GGAs": [{"method": "LAK", "program": "VASP 6.6.1", "values": {"formation energy": -0.707}, "minus_measured": {"formation energy": 0.033}, "volume_above_measured_percent": 4.3, "magnetic_order": "ferromagnetic, too faint to trust", "notes_on_the_results": {"notes": ["Its formation energy is from hcp Y (space group P6_3/mmc, ferromagnetic in LAK, unlike the real metal) and α-Ga (space group Cmce)."]}}, {"method": "MS2", "program": "VASP 6.6.1", "values": {"formation energy": -0.718}, "minus_measured": {"formation energy": 0.022}, "volume_above_measured_percent": -0.6, "magnetic_order": "none", "notes_on_the_results": {"notes": ["Its formation energy is from hcp Y (space group P6_3/mmc, ferromagnetic in MS2, unlike the real metal) and α-Ga (space group Cmce)."]}}, {"method": "revTPSS", "program": "VASP 6.6.1", "notes": ["In our tests this functional took one or more elements, which it isn't run on, to energies that seem too low by over 0.1 eV per atom. A compound could do the same."], "values": {"formation energy": -0.739}, "minus_measured": {"formation energy": 0.001}, "volume_above_measured_percent": -1.4, "magnetic_order": "none"}, {"method": "r²SCAN", "program": "our DFT code", "values": {"formation energy": -0.764, "cohesive energy": 4.24}, "minus_measured": {"formation energy": -0.024, "cohesive energy": -0.09}, "volume_above_measured_percent": 0.5, "magnetic_order": "ferromagnetic, too faint to trust", "vCPU_hours": 0.56, "longest_run": "Our DFT code, r²SCAN relaxation (4 atoms, 2,160 k-points, spin-polarised, 5 steps): 29 s on 16 vCPUs (Intel Xeon)", "notes_on_the_results": {"notes": ["Its formation energy is from hcp Y (space group P6_3/mmc, ferromagnetic in r²SCAN, unlike the real metal; the moments lower it by about 40 meV per atom) and α-Ga (space group Cmce)."]}}, {"method": "r²SCAN", "program": "VASP 6.6.1", "values": {"formation energy": -0.769, "cohesive energy": 4.25}, "minus_measured": {"formation energy": -0.029, "cohesive energy": -0.08}, "volume_above_measured_percent": 0.4, "magnetic_order": "ferromagnetic, too faint to trust", "notes_on_the_results": {"notes": ["Its formation energy is from hcp Y (space group P6_3/mmc, ferromagnetic in r²SCAN, unlike the real metal; the moments lower it by about 40 meV per atom) and α-Ga (space group Cmce)."]}}, {"method": "r²SCAN", "program": "ABINIT 10.8.3", "values": {"formation energy": -0.766}, "minus_measured": {"formation energy": -0.026}, "volume_above_measured_percent": 0.4, "magnetic_order": "ferromagnetic, too faint to trust", "notes_on_the_results": {"notes": ["Its formation energy is from hcp Y (space group P6_3/mmc, ferromagnetic in r²SCAN, unlike the real metal; the moments lower it by about 40 meV per atom) and α-Ga (space group Cmce)."]}}, {"method": "r²SCAN+D3", "program": "our DFT code", "values": {"formation energy": -0.779}, "minus_measured": {"formation energy": -0.039}, "volume_above_measured_percent": -1.1, "magnetic_order": "ferromagnetic, too faint to trust", "vCPU_hours": 0.53, "longest_run": "Our DFT code, r²SCAN+D3 single point (4 atoms, 320 k-points, spin-polarised, light settings): 31 s on 4 vCPUs (Intel Xeon)", "notes_on_the_results": {"notes": ["Its formation energy is from hcp Y (space group P6_3/mmc, ferromagnetic in r²SCAN+D3, unlike the real metal; the moments lower it by about 40 meV per atom) and α-Ga (space group Cmce)."]}}, {"method": "r²SCAN+D4", "program": "our DFT code", "values": {"formation energy": -0.762}, "minus_measured": {"formation energy": -0.022}, "volume_above_measured_percent": -0.5, "magnetic_order": "ferromagnetic, too faint to trust", "vCPU_hours": 0.45, "longest_run": "Our DFT code, r²SCAN+D4 relaxation (4 atoms, 2,160 k-points, spin-polarised, 5 steps): 21 s on 16 vCPUs (AMD EPYC)", "notes_on_the_results": {"notes": ["Its formation energy is from hcp Y (space group P6_3/mmc, ferromagnetic in r²SCAN+D4, unlike the real metal; the moments lower it by about 40 meV per atom) and α-Ga (space group Cmce)."]}}, {"method": "r²SCAN+rVV10", "program": "our DFT code", "values": {"formation energy": -0.773, "cohesive energy": 4.46}, "minus_measured": {"formation energy": -0.033, "cohesive energy": 0.13}, "volume_above_measured_percent": -0.6, "magnetic_order": "ferromagnetic, too faint to trust", "vCPU_hours": 0.6, "longest_run": "Our DFT code, r²SCAN+rVV10 single point (8 atoms, 192 k-points, spin-polarised, light settings): 44 s on 16 vCPUs (AMD EPYC)", "notes_on_the_results": {"notes": ["Its formation energy is from hcp Y (space group P6_3/mmc, ferromagnetic in r²SCAN+rVV10, unlike the real metal; the moments lower it by about 40 meV per atom) and α-Ga (space group Cmce)."]}}, {"method": "SCAN", "program": "VASP 6.6.1", "values": {"formation energy": -0.775}, "minus_measured": {"formation energy": -0.035}, "volume_above_measured_percent": -0.3, "magnetic_order": "ferromagnetic, undecided", "notes_on_the_results": {"notes": ["Its formation energy is from hcp Y (space group P6_3/mmc, ferromagnetic in SCAN, unlike the real metal) and α-Ga (space group Cmce)."]}}], "hybrid functionals": [{"method": "B3LYP", "program": "our DFT code", "values": {"formation energy": -0.746}, "minus_measured": {"formation energy": -0.006}, "volume_above_measured_percent": 3.7, "magnetic_order": "none", "vCPU_hours": 7.8, "longest_run": "Our DFT code, B3LYP relaxation (4 atoms, 256 k-points, spin-polarised, 5 steps): 13 min on 16 vCPUs (AMD EPYC)", "notes_on_the_results": {"notes": ["Its formation energy is from hcp Y (space group P6_3/mmc, antiferromagnetic in the lowest state that our search found in B3LYP, unlike the real metal) and α-Ga (space group Cmce)."]}}, {"method": "HSE06", "program": "our DFT code", "values": {"formation energy": -0.747}, "minus_measured": {"formation energy": -0.007}, "volume_above_measured_percent": 1.3, "magnetic_order": "ferromagnetic, too faint to trust", "vCPU_hours": 3.6, "longest_run": "Our DFT code, HSE06 relaxation (4 atoms, 256 k-points, spin-polarised, 4 steps): 4.5 min on 16 vCPUs (AMD EPYC)", "notes_on_the_results": {"notes": ["Its formation energy is from hcp Y (space group P6_3/mmc, ferromagnetic in the lowest state that our search found in HSE06, unlike the real metal; the moments lower it by about 50 meV per atom) and α-Ga (space group Cmce)."]}}, {"method": "HSE06", "program": "VASP 6.6.1", "values": {"formation energy": -0.746}, "minus_measured": {"formation energy": -0.006}, "volume_above_measured_percent": 0.9, "magnetic_order": "none", "notes_on_the_results": {"notes": ["Its formation energy is from hcp Y (space group P6_3/mmc, ferromagnetic in the lowest state that our search found in HSE06, unlike the real metal; the moments lower it by about 50 meV per atom) and α-Ga (space group Cmce)."]}}, {"method": "HSE06+D3", "program": "our DFT code", "values": {"formation energy": -0.802}, "minus_measured": {"formation energy": -0.062}, "volume_above_measured_percent": -3.6, "magnetic_order": "ferromagnetic, too faint to trust", "vCPU_hours": 5.6, "longest_run": "Our DFT code, HSE06+D3 relaxation (4 atoms, 256 k-points, spin-polarised, 5 steps): 9.9 min on 16 vCPUs (AMD EPYC)", "notes_on_the_results": {"notes": ["Its formation energy is from hcp Y (space group P6_3/mmc, antiferromagnetic in the lowest state that our search found in HSE06+D3, unlike the real metal) and α-Ga (space group Cmce)."]}}, {"method": "HSEsol", "program": "our DFT code", "values": {"formation energy": -0.771}, "minus_measured": {"formation energy": -0.031}, "volume_above_measured_percent": -1.5, "magnetic_order": "ferromagnetic, too faint to trust", "vCPU_hours": 5.3, "longest_run": "Our DFT code, HSEsol relaxation (4 atoms, 256 k-points, spin-polarised, 4 steps): 8.5 min on 16 vCPUs (AMD EPYC)", "notes_on_the_results": {"notes": ["Its formation energy is from hcp Y (space group P6_3/mmc, ferromagnetic in the lowest state that our search found in HSEsol, unlike the real metal) and α-Ga (space group Cmce)."]}}, {"method": "PBE0", "program": "our DFT code", "values": {"formation energy": -0.752}, "minus_measured": {"formation energy": -0.012}, "volume_above_measured_percent": 1.0, "magnetic_order": "none", "vCPU_hours": 2.8, "longest_run": "Our DFT code, PBE0 relaxation (4 atoms, 256 k-points, 5 steps): 3.1 min on 16 vCPUs (AMD EPYC)", "notes_on_the_results": {"notes": ["Its formation energy is from hcp Y (space group P6_3/mmc, ferromagnetic in the lowest state that our search found in PBE0, unlike the real metal) and α-Ga (space group Cmce)."]}}, {"method": "r²SCAN0", "program": "our DFT code", "values": {"formation energy": -0.798}, "minus_measured": {"formation energy": -0.058}, "volume_above_measured_percent": 0.7, "magnetic_order": "ferromagnetic, too faint to trust", "vCPU_hours": 7.7, "longest_run": "Our DFT code, r²SCAN0 relaxation (4 atoms, 256 k-points, spin-polarised, 4 steps): 17 min on 16 vCPUs (AMD EPYC)", "notes_on_the_results": {"notes": ["Its formation energy is from hcp Y (space group P6_3/mmc, antiferromagnetic in the lowest state that our search found in r²SCAN0, unlike the real metal) and α-Ga (space group Cmce)."]}}, {"method": "r²SCANh", "program": "our DFT code", "values": {"formation energy": -0.78}, "minus_measured": {"formation energy": -0.04}, "volume_above_measured_percent": 0.6, "magnetic_order": "ferromagnetic, too faint to trust", "vCPU_hours": 2.9, "longest_run": "Our DFT code, r²SCANh relaxation (4 atoms, 256 k-points, spin-polarised, 4 steps): 4.6 min on 16 vCPUs (AMD EPYC)", "notes_on_the_results": {"notes": ["Its formation energy is from hcp Y (space group P6_3/mmc, ferromagnetic in the lowest state that our search found in r²SCANh, unlike the real metal; the moments lower it by about 75 meV per atom) and α-Ga (space group Cmce)."]}}], "the RPA": [{"method": "RPA", "program": "VASP 6.6.1", "structure_from": "r²SCAN", "magnetic_order_of_its_ground_state": "ferromagnetic, too faint to trust", "uncertainty_of_the_calculation": {"formation energy": 0.04, "cohesive energy": 0.14}, "notes": ["The RPA's orbitals, r²SCAN's and not PBEsol's, were chosen here partly because they matched measured energies and volumes slightly better, in tests that may have included this crystal."], "values": {"formation energy": -0.75, "cohesive energy": 4.25}, "minus_measured": {"formation energy": -0.01, "cohesive energy": -0.08}}]}, "without_a_value": [{"methods": ["AM05 in VASP"], "why": "Our set-up doesn't run it."}, {"methods": ["optB88-vdW in VASP"], "why": "Our set-up doesn't run it."}, {"methods": ["r²SCAN-L in VASP"], "why": "Our set-up doesn't run it."}, {"methods": ["OFR2 in VASP"], "why": "Our set-up doesn't run it."}, {"methods": ["AFQMC on cohesion, on r²SCAN in our DFT code"], "why": "Our set-up doesn't run it: As it's set up here, AFQMC walks closed shells at one k-point, so it takes only an insulator without moments, and this crystal isn't one."}, {"methods": ["diffusion Monte Carlo on cohesion, on r²SCAN in our DFT code"], "why": "Our set-up doesn't run it: As it's set up here, diffusion Monte Carlo takes only an insulator without moments, and this crystal isn't one."}]}